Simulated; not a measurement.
{"formula": "Tl2Hg3S4", "space_group": "C2/c", "property": "cell", "units": {"volume": "Å³ per atom", "a": "Å", "b": "Å", "c": "Å", "β": "degrees"}, "notes": ["The measured volume is a single paper's, mostly at room temperature, and other papers' can differ from it by 1 or 2%.", "A calculated cell leaves out zero-point and thermal expansion, unless its method names them.", "The starting structure is a measured one from the Crystallography Open Database, with 18 atoms in the primitive cell.", "The measured cell has been carried to the calculated one's setting, which needn't be its paper's.", "A method without structure_from relaxed the crystal itself. Its time sums all of its runs on this crystal, with any search of magnetic orders. A method with structure_from starts from that ground state, whose runs its time leaves out, and so does one with relaxed_again_from, which then relaxes the crystal by its own method. Runs on elements and free atoms, which many crystals share, are mostly left out too. Machines differ, so like runs' times can differ severalfold. K-points are counted before symmetry."], "caution": "Some of these results are doubtful; see the notes after them.", "measured": [{"quantity": "volume", "value": 25.07, "conditions": "at an unlisted temperature", "source": "Johnsen et al., Chemistry of Materials, 2011; COD 4000817"}, {"quantity": "a", "value": 11.493, "conditions": "at an unlisted temperature", "source": "Johnsen et al., Chemistry of Materials, 2011; COD 4000817"}, {"quantity": "b", "value": 6.695, "conditions": "at an unlisted temperature", "source": "Johnsen et al., Chemistry of Materials, 2011; COD 4000817"}, {"quantity": "c", "value": 12.937, "conditions": "at an unlisted temperature", "source": "Johnsen et al., Chemistry of Materials, 2011; COD 4000817"}, {"quantity": "β", "value": 114.98, "conditions": "at an unlisted temperature", "source": "Johnsen et al., Chemistry of Materials, 2011; COD 4000817"}], "calculated": {"the local density approximation": [{"method": "LDA", "program": "our DFT code", "values": {"volume": 23.63, "a": 11.239, "b": 6.657, "c": 12.612, "β": 115.63}, "minus_measured": {"volume": -1.44, "a": -0.254, "b": -0.038, "c": -0.325, "β": 0.65}, "volume_above_measured_percent": -5.7, "vCPU_hours": 0.12, "longest_run": "Our DFT code, LDA relaxation (18 atoms, 24 k-points, 9 steps): 26 s on 4 vCPUs (AMD EPYC)"}], "GGAs": [{"method": "AM05", "program": "VASP 6.6.1", "values": {"volume": 27.03, "a": 11.831, "b": 6.659, "c": 13.374, "β": 112.59}, "minus_measured": {"volume": 1.96, "a": 0.338, "b": -0.036, "c": 0.437, "β": -2.39}, "volume_above_measured_percent": 7.8}, {"method": "BLYP", "program": "our DFT code", "caution": "Some of these results are doubtful; see the notes after them.", "values": {"volume": 38.24, "a": 13.164, "b": 6.839, "c": 16.461, "β": 111.74}, "minus_measured": {"volume": 13.17, "a": 1.671, "b": 0.144, "c": 3.524, "β": -3.24}, "volume_above_measured_percent": 52.6, "vCPU_hours": 0.45, "longest_run": "Our DFT code, BLYP relaxation (18 atoms, 24 k-points, 15 steps): 69 s on 4 vCPUs (AMD EPYC)"}, {"method": "PBE", "program": "VASP 6.6.1", "caution": "Some of these results are doubtful; see the notes after them.", "values": {"volume": 29.67, "a": 12.131, "b": 6.759, "c": 13.827, "β": 109.57}, "minus_measured": {"volume": 4.6, "a": 0.638, "b": 0.064, "c": 0.89, "β": -5.41}, "volume_above_measured_percent": 18.4}, {"method": "PBE", "program": "our DFT code", "caution": "Some of these results are doubtful; see the notes after them.", "values": {"volume": 29.63, "a": 12.115, "b": 6.765, "c": 13.791, "β": 109.32}, "minus_measured": {"volume": 4.56, "a": 0.622, "b": 0.07, "c": 0.854, "β": -5.66}, "volume_above_measured_percent": 18.2, "vCPU_hours": 0.26, "longest_run": "Our DFT code, PBE relaxation (18 atoms, 24 k-points, 12 steps): 46 s on 4 vCPUs (AMD EPYC)"}, {"method": "PBEsol", "program": "our DFT code", "values": {"volume": 25.15, "a": 11.507, "b": 6.687, "c": 12.959, "β": 114.79}, "minus_measured": {"volume": 0.08, "a": 0.014, "b": -0.008, "c": 0.022, "β": -0.19}, "volume_above_measured_percent": 0.3, "vCPU_hours": 0.19, "longest_run": "Our DFT code, PBEsol relaxation (18 atoms, 24 k-points, 10 steps): 32 s on 4 vCPUs (AMD EPYC)"}, {"method": "PBEsol", "program": "VASP 6.6.1", "values": {"volume": 25.16, "a": 11.514, "b": 6.683, "c": 12.973, "β": 114.88}, "minus_measured": {"volume": 0.09, "a": 0.021, "b": -0.012, "c": 0.036, "β": -0.1}, "volume_above_measured_percent": 0.4}, {"method": "revPBE", "program": "our DFT code", "caution": "Some of these results are doubtful; see the notes after them.", "values": {"volume": 38.43}, "minus_measured": {"volume": 13.36}, "volume_above_measured_percent": 53.3, "vCPU_hours": 0.41, "longest_run": "Our DFT code, revPBE relaxation (18 atoms, 24 k-points, 14 steps): 61 s on 4 vCPUs (AMD EPYC)"}, {"method": "RPBE", "program": "our DFT code", "caution": "Some of these results are doubtful; see the notes after them.", "values": {"volume": 39.53}, "minus_measured": {"volume": 14.46}, "volume_above_measured_percent": 57.7, "vCPU_hours": 0.29, "longest_run": "Our DFT code, RPBE relaxation (18 atoms, 24 k-points, 14 steps): 63 s on 4 vCPUs (AMD EPYC)"}], "GGAs with dispersion forces": [{"method": "BEEF-vdW", "program": "VASP 6.6.1", "caution": "Some of these results are doubtful; see the notes after them.", "values": {"volume": 31.03}, "minus_measured": {"volume": 5.96}, "volume_above_measured_percent": 23.8}, {"method": "optB86b-vdW", "program": "VASP 6.6.1", "values": {"volume": 25.93, "a": 11.628, "b": 6.754, "c": 13.119, "β": 115.03}, "minus_measured": {"volume": 0.86, "a": 0.135, "b": 0.059, "c": 0.182, "β": 0.05}, "volume_above_measured_percent": 3.5}, {"method": "optB88-vdW", "program": "VASP 6.6.1", "values": {"volume": 26.88, "a": 11.781, "b": 6.79, "c": 13.32, "β": 114.75}, "minus_measured": {"volume": 1.81, "a": 0.288, "b": 0.095, "c": 0.383, "β": -0.23}, "volume_above_measured_percent": 7.2}, {"method": "PBE+D3", "program": "our DFT code", "values": {"volume": 25.77, "a": 11.577, "b": 6.749, "c": 13.073, "β": 114.74}, "minus_measured": {"volume": 0.7, "a": 0.084, "b": 0.054, "c": 0.136, "β": -0.24}, "volume_above_measured_percent": 2.8, "vCPU_hours": 0.24, "longest_run": "Our DFT code, PBE+D3 relaxation (18 atoms, 24 k-points, 9 steps): 27 s on 4 vCPUs (AMD EPYC)"}, {"method": "rev-vdW-DF2", "program": "VASP 6.6.1", "values": {"volume": 26.27, "a": 11.681, "b": 6.758, "c": 13.205, "β": 114.86}, "minus_measured": {"volume": 1.2, "a": 0.188, "b": 0.063, "c": 0.268, "β": -0.12}, "volume_above_measured_percent": 4.8}, {"method": "revPBE+D3", "program": "our DFT code", "values": {"volume": 25.18, "a": 11.432, "b": 6.773, "c": 12.917, "β": 114.98}, "minus_measured": {"volume": 0.11, "a": -0.061, "b": 0.078, "c": -0.02, "β": 0.0}, "volume_above_measured_percent": 0.5, "vCPU_hours": 0.13, "longest_run": "Our DFT code, revPBE+D3 relaxation (18 atoms, 24 k-points, 9 steps): 30 s on 4 vCPUs (AMD EPYC)"}, {"method": "rVV10", "program": "VASP 6.6.1", "values": {"volume": 27.04, "a": 11.804, "b": 6.839, "c": 13.32, "β": 115.13}, "minus_measured": {"volume": 1.97, "a": 0.311, "b": 0.144, "c": 0.383, "β": 0.15}, "volume_above_measured_percent": 7.9}, {"method": "vdW-DF-cx", "program": "VASP 6.6.1", "values": {"volume": 25.08, "a": 11.483, "b": 6.731, "c": 12.918, "β": 115.27}, "minus_measured": {"volume": 0.01, "a": -0.01, "b": 0.036, "c": -0.019, "β": 0.29}, "volume_above_measured_percent": 0.1}, {"method": "vdW-DF2", "program": "VASP 6.6.1", "caution": "Some of these results are doubtful; see the notes after them.", "values": {"volume": 31.75, "a": 12.295, "b": 7.001, "c": 14.139, "β": 110.08}, "minus_measured": {"volume": 6.68, "a": 0.802, "b": 0.306, "c": 1.202, "β": -4.9}, "volume_above_measured_percent": 26.7}, {"method": "vdW-DF3-opt2", "program": "VASP 6.6.1", "values": {"volume": 25.9, "a": 11.616, "b": 6.754, "c": 13.116, "β": 115.03}, "minus_measured": {"volume": 0.83, "a": 0.123, "b": 0.059, "c": 0.179, "β": 0.05}, "volume_above_measured_percent": 3.3}], "meta-GGAs": [{"method": "LAK", "program": "VASP 6.6.1", "values": {"volume": 30.0, "a": 12.153, "b": 6.853, "c": 13.94, "β": 111.52}, "minus_measured": {"volume": 4.93, "a": 0.66, "b": 0.158, "c": 1.003, "β": -3.46}, "volume_above_measured_percent": 19.7}, {"method": "MS2", "program": "VASP 6.6.1", "values": {"volume": 26.03, "a": 11.698, "b": 6.697, "c": 13.173, "β": 114.75}, "minus_measured": {"volume": 0.96, "a": 0.205, "b": 0.002, "c": 0.236, "β": -0.23}, "volume_above_measured_percent": 3.9}, {"method": "OFR2", "program": "VASP 6.6.1", "values": {"volume": 25.64, "a": 11.598, "b": 6.696, "c": 13.082, "β": 114.68}, "minus_measured": {"volume": 0.57, "a": 0.105, "b": 0.001, "c": 0.145, "β": -0.3}, "volume_above_measured_percent": 2.3}, {"method": "revTPSS", "program": "VASP 6.6.1", "values": {"volume": 25.79, "a": 11.638, "b": 6.728, "c": 13.086, "β": 115.04}, "minus_measured": {"volume": 0.72, "a": 0.145, "b": 0.033, "c": 0.149, "β": 0.06}, "volume_above_measured_percent": 2.9}, {"method": "r²SCAN", "program": "our DFT code", "values": {"volume": 26.89, "a": 11.787, "b": 6.736, "c": 13.343, "β": 113.96}, "minus_measured": {"volume": 1.82, "a": 0.294, "b": 0.041, "c": 0.406, "β": -1.02}, "volume_above_measured_percent": 7.3, "vCPU_hours": 0.2, "longest_run": "Our DFT code, r²SCAN single point (18 atoms, 24 k-points, spin-polarised): 15 s on 4 vCPUs (AMD EPYC)"}, {"method": "r²SCAN", "program": "VASP 6.6.1", "values": {"volume": 26.86, "a": 11.793, "b": 6.73, "c": 13.347, "β": 114.11}, "minus_measured": {"volume": 1.79, "a": 0.3, "b": 0.035, "c": 0.41, "β": -0.87}, "volume_above_measured_percent": 7.2}, {"method": "r²SCAN", "program": "ABINIT 10.8.3", "values": {"volume": 26.91, "a": 11.794, "b": 6.751, "c": 13.316, "β": 114}, "minus_measured": {"volume": 1.84, "a": 0.301, "b": 0.056, "c": 0.379, "β": -0.98}, "volume_above_measured_percent": 7.3}, {"method": "r²SCAN+D3", "program": "our DFT code", "values": {"volume": 25.7, "a": 11.583, "b": 6.729, "c": 13.071, "β": 114.75}, "minus_measured": {"volume": 0.63, "a": 0.09, "b": 0.034, "c": 0.134, "β": -0.23}, "volume_above_measured_percent": 2.5, "vCPU_hours": 0.44, "longest_run": "Our DFT code, r²SCAN+D3 single point with band energies (18 atoms, 24 k-points, bands at 34 k-points): 24 s on 16 vCPUs (AMD EPYC)"}, {"method": "r²SCAN+D4", "program": "our DFT code", "values": {"volume": 26.01, "a": 11.64, "b": 6.731, "c": 13.144, "β": 114.57}, "minus_measured": {"volume": 0.94, "a": 0.147, "b": 0.036, "c": 0.207, "β": -0.41}, "volume_above_measured_percent": 3.8, "vCPU_hours": 0.3, "longest_run": "Our DFT code, r²SCAN+D4 relaxation (18 atoms, 100 k-points, 2 steps): 24 s on 16 vCPUs (Intel Xeon)"}, {"method": "r²SCAN+rVV10", "program": "our DFT code", "values": {"volume": 25.45, "a": 11.538, "b": 6.734, "c": 12.999, "β": 114.91}, "minus_measured": {"volume": 0.38, "a": 0.045, "b": 0.039, "c": 0.062, "β": -0.07}, "volume_above_measured_percent": 1.5, "vCPU_hours": 0.21, "H100_GPU_hours": 0.00084, "longest_run": "Our DFT code, r²SCAN+rVV10 single point with band energies (18 atoms, 24 k-points, bands at 17 k-points): 44 s on 4 vCPUs (AMD EPYC 7R43)"}, {"method": "r²SCAN-L", "program": "VASP 6.6.1", "values": {"volume": 27.46, "a": 11.852, "b": 6.776, "c": 13.427, "β": 113.55}, "minus_measured": {"volume": 2.39, "a": 0.359, "b": 0.081, "c": 0.49, "β": -1.43}, "volume_above_measured_percent": 9.6}, {"method": "SCAN", "program": "VASP 6.6.1", "values": {"volume": 26.74, "a": 11.811, "b": 6.679, "c": 13.415, "β": 114.56}, "minus_measured": {"volume": 1.67, "a": 0.318, "b": -0.016, "c": 0.478, "β": -0.42}, "volume_above_measured_percent": 6.7}], "hybrid functionals": [{"method": "B3LYP", "program": "our DFT code", "caution": "Some of these results are doubtful; see the notes after them.", "values": {"volume": 34.53}, "minus_measured": {"volume": 9.46}, "volume_above_measured_percent": 37.7, "vCPU_hours": 1.5, "longest_run": "Our DFT code, B3LYP relaxation (18 atoms, 15 k-points, 15 steps): 3.5 min on 16 vCPUs (AMD EPYC)"}, {"method": "HSE06", "program": "our DFT code", "values": {"volume": 28.69, "a": 12.023, "b": 6.717, "c": 13.652, "β": 110.5}, "minus_measured": {"volume": 3.62, "a": 0.53, "b": 0.022, "c": 0.715, "β": -4.48}, "volume_above_measured_percent": 14.4, "vCPU_hours": 1.5, "longest_run": "Our DFT code, HSE06 relaxation (18 atoms, 15 k-points, 8 steps): 76 s on 16 vCPUs (AMD EPYC)"}, {"method": "HSE06", "program": "VASP 6.6.1", "values": {"volume": 28.78, "a": 12.133, "b": 6.693, "c": 13.684, "β": 111.22}, "minus_measured": {"volume": 3.71, "a": 0.64, "b": -0.002, "c": 0.747, "β": -3.76}, "volume_above_measured_percent": 14.8}, {"method": "HSE06+D3", "program": "our DFT code", "values": {"volume": 24.62, "a": 11.376, "b": 6.695, "c": 12.816, "β": 114.75}, "minus_measured": {"volume": -0.45, "a": -0.117, "b": 0.0, "c": -0.121, "β": -0.23}, "volume_above_measured_percent": -1.8, "vCPU_hours": 1.2, "H100_GPU_hours": 0.00084, "longest_run": "Our DFT code, HSE06 single point with band energies (18 atoms, 24 k-points, bands at 3 k-points): 1.9 min on 16 vCPUs (AMD EPYC)"}, {"method": "HSEsol", "program": "our DFT code", "values": {"volume": 25.51, "a": 11.554, "b": 6.667, "c": 13.046, "β": 113.97}, "minus_measured": {"volume": 0.44, "a": 0.061, "b": -0.028, "c": 0.109, "β": -1.01}, "volume_above_measured_percent": 1.8, "vCPU_hours": 4.3, "longest_run": "Our DFT code, HSEsol relaxation (18 atoms, 15 k-points, 7 steps): 8.2 min on 16 vCPUs (AMD EPYC)"}, {"method": "PBE0", "program": "our DFT code", "values": {"volume": 28.43, "a": 12.005, "b": 6.714, "c": 13.626, "β": 111.29}, "minus_measured": {"volume": 3.36, "a": 0.512, "b": 0.019, "c": 0.689, "β": -3.69}, "volume_above_measured_percent": 13.4, "vCPU_hours": 1.3, "longest_run": "Our DFT code, PBE0 relaxation (18 atoms, 15 k-points, 9 steps): 1.8 min on 16 vCPUs (AMD EPYC)"}, {"method": "r²SCAN0", "program": "our DFT code", "values": {"volume": 26.93, "a": 11.789, "b": 6.706, "c": 13.378, "β": 113.56}, "minus_measured": {"volume": 1.86, "a": 0.296, "b": 0.011, "c": 0.441, "β": -1.42}, "volume_above_measured_percent": 7.4, "vCPU_hours": 1.1, "longest_run": "Our DFT code, r²SCAN0 relaxation (18 atoms, 15 k-points, 7 steps): 76 s on 16 vCPUs (AMD EPYC)"}, {"method": "r²SCANh", "program": "our DFT code", "values": {"volume": 26.88, "a": 11.793, "b": 6.721, "c": 13.352, "β": 113.89}, "minus_measured": {"volume": 1.81, "a": 0.3, "b": 0.026, "c": 0.415, "β": -1.09}, "volume_above_measured_percent": 7.2, "vCPU_hours": 0.91, "longest_run": "Our DFT code, r²SCANh relaxation (18 atoms, 15 k-points, 5 steps): 81 s on 16 vCPUs (Intel Xeon)"}]}, "notes_on_the_results": {"notes_on_several_methods": [{"methods": ["BLYP", "PBE", "revPBE", "RPBE", "BEEF-vdW", "vdW-DF2", "B3LYP"], "note": "Its relaxation moved far from the starting structure, so its bonding may differ from the real crystal's."}]}}